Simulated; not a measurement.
{"formula": "Ag2Te", "space_group": "P2_1/c", "property": "formation and cohesive energy", "units": {"formation energy": "eV per atom", "cohesive energy": "eV per atom"}, "notes": ["A measured enthalpy of formation is usually for about 298 K, and from the elements in their standard states. It includes zero-point motion and the heat that the compound and its elements take up from 0 K, which a calculated formation energy leaves out.", "The measured volume is a single paper's, mostly at room temperature, and other papers' can differ from it by 1 or 2%.", "The starting structure is a measured one from the Crystallography Open Database, with 12 atoms in the primitive cell.", "A method without structure_from relaxed the crystal itself. Its time sums all of its runs on this crystal, with any search of magnetic orders. A method with structure_from starts from that ground state, whose runs its time leaves out, and so does one with relaxed_again_from, which then relaxes the crystal by its own method. Runs on elements and free atoms, which many crystals share, are mostly left out too. Machines differ, so like runs' times can differ severalfold. K-points are counted before symmetry."], "measured": [{"quantity": "enthalpy of formation", "value": -0.129, "conditions": "taken here to be of the form with space group P2_1/c", "source": "quoted from Dean, Lange's Handbook of Chemistry, 1979"}, {"quantity": "cohesive energy", "value": 2.82, "conditions": "as an enthalpy, which we made from the first enthalpy of formation above and the elements' measured enthalpies of atomisation at 298 K", "source": "for the elements, Cox et al., CODATA Key Values for Thermodynamics, 1989; Grønvold et al., The Actinide Chalcogenides, 1984, as quoted by Chandrasekharaiah and Margrave, J. Phys. Chem. Ref. Data 23, 499, 1994", "remark": "Vibrations, and the free atoms' spin–orbit coupling, usually put such a value below the cohesive energy that is calculated without them, most of all with light or with heavy elements."}], "calculated": {"the local density approximation": [{"method": "LDA", "program": "dft", "notes": ["Its PAW files were made for PBE, and in tests two programs' LDA formation energies typically differed by 0.01 eV per atom, and by 0.02 in oxides."], "values": {"formation energy": -0.014}, "minus_measured": {"formation energy": 0.115}, "volume_above_measured_percent": -6.9, "vCPU_hours": 0.47, "longest_run": "LDA single point with band energies (12 atoms, 180 k-points, bands at 276 k-points): 37 s on 16 vCPUs (Intel Xeon)"}], "GGAs": [{"method": "BLYP", "program": "dft", "caution": "Some of these results are doubtful; see the notes after them.", "values": {"formation energy": -0.172}, "minus_measured": {"formation energy": -0.043}, "volume_above_measured_percent": 168.6, "vCPU_hours": 1.8, "longest_run": "BLYP relaxation, unconverged (12 atoms, 140 k-points, 40 steps): 2.6 min on 16 vCPUs (AMD EPYC)", "notes_on_the_results": {"notes": ["Its relaxation moved far from the starting structure, so its bonding may differ from the real crystal's."]}}, {"method": "PBE", "program": "dft", "values": {"formation energy": -0.058}, "minus_measured": {"formation energy": 0.071}, "volume_above_measured_percent": 3.9, "vCPU_hours": 0.45, "longest_run": "PBE single point with band energies (12 atoms, 168 k-points, bands at 28 k-points): 43 s on 4 vCPUs (Intel Xeon)"}, {"method": "PBEsol", "program": "dft", "values": {"formation energy": -0.035}, "minus_measured": {"formation energy": 0.094}, "volume_above_measured_percent": -3.4, "vCPU_hours": 0.56, "longest_run": "PBEsol relaxation (12 atoms, 140 k-points, 7 steps): 70 s on 16 vCPUs (Intel Xeon)"}, {"method": "revPBE", "program": "dft", "values": {"formation energy": -0.068}, "minus_measured": {"formation energy": 0.061}, "volume_above_measured_percent": 7.7, "vCPU_hours": 0.5, "longest_run": "revPBE relaxation (12 atoms, 140 k-points, 6 steps): 42 s on 16 vCPUs (AMD EPYC)"}, {"method": "RPBE", "program": "dft", "values": {"formation energy": -0.065}, "minus_measured": {"formation energy": 0.064}, "volume_above_measured_percent": 9.4, "vCPU_hours": 0.45, "longest_run": "RPBE single point (12 atoms, 120 k-points, spin-polarised, light settings): 52 s on 4 vCPUs (AMD EPYC)"}], "GGAs with dispersion forces": [{"method": "PBE+D3", "program": "dft", "values": {"formation energy": -0.031}, "minus_measured": {"formation energy": 0.098}, "volume_above_measured_percent": -2.4, "vCPU_hours": 0.55, "longest_run": "PBE+D3 single point (12 atoms, 120 k-points, spin-polarised, light settings): 61 s on 4 vCPUs (Intel Xeon)"}, {"method": "revPBE+D3", "program": "dft", "values": {"formation energy": -0.02}, "minus_measured": {"formation energy": 0.109}, "volume_above_measured_percent": -4.7, "vCPU_hours": 0.44, "longest_run": "revPBE+D3 single point (12 atoms, 120 k-points, spin-polarised, light settings): 40 s on 4 vCPUs (AMD EPYC)"}], "meta-GGAs": [{"method": "r²SCAN", "program": "dft", "values": {"formation energy": -0.094, "cohesive energy": 2.76}, "minus_measured": {"formation energy": 0.035, "cohesive energy": -0.06}, "volume_above_measured_percent": 2.1, "vCPU_hours": 0.75, "longest_run": "r²SCAN relaxation (12 atoms, 140 k-points, 6 steps): 37 s on 16 vCPUs (AMD EPYC)"}, {"method": "r²SCAN+D3", "program": "dft", "values": {"formation energy": -0.082}, "minus_measured": {"formation energy": 0.047}, "volume_above_measured_percent": -0.7, "vCPU_hours": 0.71, "longest_run": "r²SCAN+D3 relaxation (12 atoms, 140 k-points, 6 steps): 50 s on 16 vCPUs (AMD EPYC)"}, {"method": "r²SCAN+D4", "program": "dft", "values": {"formation energy": -0.091}, "minus_measured": {"formation energy": 0.038}, "volume_above_measured_percent": 0.2, "vCPU_hours": 0.65, "longest_run": "r²SCAN+D4 single point (12 atoms, 32 k-points, spin-polarised): 70 s on 4 vCPUs (Intel Xeon)"}, {"method": "r²SCAN+rVV10", "program": "dft", "values": {"formation energy": -0.081, "cohesive energy": 3.03}, "minus_measured": {"formation energy": 0.048, "cohesive energy": 0.21}, "volume_above_measured_percent": -0.4, "vCPU_hours": 0.91, "longest_run": "r²SCAN+rVV10 relaxation (12 atoms, 140 k-points, 6 steps): 53 s on 16 vCPUs (AMD EPYC)"}, {"method": "r²SCAN+rVV10, corrected for spin–orbit coupling", "program": "dft", "structure_from": "r²SCAN+rVV10", "spin_orbit_shift_from": {"formation energy": "r²SCAN+rVV10+SOC"}, "values": {"formation energy": -0.075}, "minus_measured": {"formation energy": 0.054}, "vCPU_hours": 1.5, "longest_run": "r²SCAN+rVV10+SOC single point with density of states (12 atoms, 80 k-points, 640-point k-mesh for the density of states): 4.7 min on 16 vCPUs (AMD EPYC)"}, {"method": "r²SCAN, corrected for spin–orbit coupling", "program": "dft", "structure_from": "r²SCAN", "spin_orbit_shift_from": {"formation energy": "r²SCAN+SOC"}, "values": {"formation energy": -0.088}, "minus_measured": {"formation energy": 0.041}, "vCPU_hours": 1.4, "longest_run": "r²SCAN+SOC single point with density of states (12 atoms, 80 k-points, 640-point k-mesh for the density of states): 4.3 min on 16 vCPUs (AMD EPYC)"}], "hybrid functionals": [{"method": "B3LYP", "program": "dft", "values": {"formation energy": -0.177}, "minus_measured": {"formation energy": -0.048}, "volume_above_measured_percent": 35.2, "vCPU_hours": 33, "longest_run": "B3LYP relaxation (12 atoms, 48 k-points, 30 steps): 85 min on 16 vCPUs (Intel Xeon)", "notes_on_the_results": {"notes": ["Its relaxed structure has space group P2_1/m."]}}, {"method": "HSE06", "program": "dft", "values": {"formation energy": -0.158}, "minus_measured": {"formation energy": -0.029}, "volume_above_measured_percent": 3.3, "vCPU_hours": 5.6, "longest_run": "HSE06 relaxation (12 atoms, 48 k-points, 6 steps): 7.2 min on 16 vCPUs (AMD EPYC)"}, {"method": "HSE06+D3", "program": "dft", "values": {"formation energy": -0.127}, "minus_measured": {"formation energy": 0.002}, "volume_above_measured_percent": -4.6, "vCPU_hours": 5.8, "longest_run": "HSE06+D3 relaxation (12 atoms, 48 k-points, 7 steps): 7.9 min on 16 vCPUs (AMD EPYC)"}, {"method": "HSEsol", "program": "dft", "values": {"formation energy": -0.137}, "minus_measured": {"formation energy": -0.008}, "volume_above_measured_percent": -2.0, "vCPU_hours": 7.0, "longest_run": "HSEsol relaxation (12 atoms, 48 k-points, 6 steps): 9.1 min on 16 vCPUs (AMD EPYC)"}, {"method": "PBE0", "program": "dft", "values": {"formation energy": -0.172}, "minus_measured": {"formation energy": -0.043}, "volume_above_measured_percent": 3.2, "vCPU_hours": 12, "longest_run": "PBE0 relaxation (12 atoms, 48 k-points, 6 steps): 13 min on 16 vCPUs (Intel Xeon)"}, {"method": "r²SCAN0", "program": "dft", "values": {"formation energy": -0.204}, "minus_measured": {"formation energy": -0.075}, "volume_above_measured_percent": 2.7, "vCPU_hours": 9.5, "longest_run": "r²SCAN0 relaxation (12 atoms, 48 k-points, 5 steps): 7.9 min on 16 vCPUs (AMD EPYC)"}, {"method": "r²SCANh", "program": "dft", "values": {"formation energy": -0.138}, "minus_measured": {"formation energy": -0.009}, "volume_above_measured_percent": 2.4, "vCPU_hours": 11, "longest_run": "r²SCANh single point (12 atoms, 48 k-points, spin-polarised): 11 min on 16 vCPUs (AMD EPYC)"}, {"method": "HSE06, corrected for spin–orbit coupling", "program": "dft", "structure_from": "HSE06", "spin_orbit_shift_from": {"formation energy": "r²SCAN+SOC"}, "values": {"formation energy": -0.152}, "minus_measured": {"formation energy": -0.023}, "vCPU_hours": 1.8, "longest_run": "r²SCAN+SOC single point with density of states (12 atoms, 80 k-points, 640-point k-mesh for the density of states): 5.5 min on 16 vCPUs (AMD EPYC)"}]}}